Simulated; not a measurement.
{"formula": "CoP2", "space_group": "P2_1/c", "property": "cell", "units": {"volume": "Å³ per atom", "a": "Å", "b": "Å", "c": "Å", "β": "degrees"}, "notes": ["The measured volume is a single paper's, mostly at room temperature, and other papers' can differ from it by 1 or 2%.", "A calculated cell leaves out zero-point and thermal expansion, unless its method names them.", "The starting structure is a measured one from the Crystallography Open Database, with 12 atoms in the primitive cell.", "The ground states with a U are in PBE+U (U = 3.32 eV on Co).", "The measured cell has been carried to the calculated one's setting, which needn't be its paper's.", "A method without structure_from relaxed the crystal itself. Its time sums all of its runs on this crystal, with any search of magnetic orders. A method with structure_from starts from that ground state, whose runs its time leaves out, and so does one with relaxed_again_from, which then relaxes the crystal by its own method. Runs on elements and free atoms, which many crystals share, are mostly left out too. Machines differ, so like runs' times can differ severalfold. K-points are counted before symmetry."], "measured": [{"quantity": "volume", "value": 13.09, "conditions": "at an unlisted temperature", "source": "Jeitschko et al., Journal of Solid State Chemistry 52, 320, 1984; COD 1536136"}, {"quantity": "a", "value": 5.551, "conditions": "at an unlisted temperature", "source": "Jeitschko et al., Journal of Solid State Chemistry 52, 320, 1984; COD 1536136"}, {"quantity": "b", "value": 5.549, "conditions": "at an unlisted temperature", "source": "Jeitschko et al., Journal of Solid State Chemistry 52, 320, 1984; COD 1536136"}, {"quantity": "c", "value": 5.614, "conditions": "at an unlisted temperature", "source": "Jeitschko et al., Journal of Solid State Chemistry 52, 320, 1984; COD 1536136"}, {"quantity": "β", "value": 114.71, "conditions": "at an unlisted temperature", "source": "Jeitschko et al., Journal of Solid State Chemistry 52, 320, 1984; COD 1536136"}], "calculated": {"the local density approximation": [{"method": "LDA", "program": "our DFT code", "values": {"volume": 12.4, "a": 5.44, "b": 5.447, "c": 5.519, "β": 114.51}, "minus_measured": {"volume": -0.69, "a": -0.111, "b": -0.102, "c": -0.095, "β": -0.2}, "volume_above_measured_percent": -5.3, "vCPU_hours": 0.11, "longest_run": "Our DFT code, LDA relaxation (12 atoms, 128 k-points, 6 steps): 10 s on 4 vCPUs (AMD EPYC)"}], "GGAs": [{"method": "AM05", "program": "VASP 6.6.1", "values": {"volume": 12.54, "a": 5.46, "b": 5.473, "c": 5.543, "β": 114.65}, "minus_measured": {"volume": -0.55, "a": -0.091, "b": -0.076, "c": -0.071, "β": -0.06}, "volume_above_measured_percent": -4.2}, {"method": "BLYP", "program": "our DFT code", "values": {"volume": 13.97, "a": 5.661, "b": 5.65, "c": 5.718, "β": 113.58}, "minus_measured": {"volume": 0.88, "a": 0.11, "b": 0.101, "c": 0.104, "β": -1.13}, "volume_above_measured_percent": 6.7, "vCPU_hours": 0.11, "longest_run": "Our DFT code, BLYP relaxation (12 atoms, 128 k-points, 7 steps): 14 s on 4 vCPUs (AMD EPYC)"}, {"method": "PBE", "program": "VASP 6.6.1", "values": {"volume": 13.1, "a": 5.54, "b": 5.546, "c": 5.614, "β": 114.33}, "minus_measured": {"volume": 0.01, "a": -0.011, "b": -0.003, "c": 0.0, "β": -0.38}, "volume_above_measured_percent": 0.0}, {"method": "PBE", "program": "our DFT code", "values": {"volume": 13.09, "a": 5.539, "b": 5.545, "c": 5.613, "β": 114.35}, "minus_measured": {"volume": 0.0, "a": -0.012, "b": -0.004, "c": -0.001, "β": -0.36}, "volume_above_measured_percent": 0.0, "vCPU_hours": 0.11, "longest_run": "Our DFT code, PBE relaxation (12 atoms, 128 k-points, 6 steps): 13 s on 4 vCPUs (AMD EPYC)"}, {"method": "PBEsol", "program": "our DFT code", "values": {"volume": 12.64, "a": 5.475, "b": 5.484, "c": 5.555, "β": 114.55}, "minus_measured": {"volume": -0.45, "a": -0.076, "b": -0.065, "c": -0.059, "β": -0.16}, "volume_above_measured_percent": -3.4, "vCPU_hours": 0.12, "longest_run": "Our DFT code, PBEsol relaxation (12 atoms, 128 k-points, 7 steps): 12 s on 4 vCPUs (AMD EPYC)"}, {"method": "PBEsol", "program": "VASP 6.6.1", "values": {"volume": 12.65, "a": 5.476, "b": 5.486, "c": 5.557, "β": 114.55}, "minus_measured": {"volume": -0.44, "a": -0.075, "b": -0.063, "c": -0.057, "β": -0.16}, "volume_above_measured_percent": -3.3}, {"method": "revPBE", "program": "our DFT code", "values": {"volume": 13.26, "a": 5.564, "b": 5.568, "c": 5.637, "β": 114.32}, "minus_measured": {"volume": 0.17, "a": 0.013, "b": 0.019, "c": 0.023, "β": -0.39}, "volume_above_measured_percent": 1.3, "vCPU_hours": 0.099, "longest_run": "Our DFT code, revPBE relaxation (12 atoms, 128 k-points, 7 steps): 14 s on 4 vCPUs (AMD EPYC)"}, {"method": "RPBE", "program": "our DFT code", "values": {"volume": 13.33, "a": 5.573, "b": 5.577, "c": 5.646, "β": 114.3}, "minus_measured": {"volume": 0.24, "a": 0.022, "b": 0.028, "c": 0.032, "β": -0.41}, "volume_above_measured_percent": 1.8, "vCPU_hours": 0.13, "longest_run": "Our DFT code, RPBE relaxation (12 atoms, 128 k-points, 7 steps): 15 s on 4 vCPUs (AMD EPYC)"}], "GGAs with dispersion forces": [{"method": "BEEF-vdW", "program": "VASP 6.6.1", "values": {"volume": 13.2, "a": 5.558, "b": 5.563, "c": 5.627, "β": 114.45}, "minus_measured": {"volume": 0.11, "a": 0.007, "b": 0.014, "c": 0.013, "β": -0.26}, "volume_above_measured_percent": 0.8}, {"method": "optB86b-vdW", "program": "VASP 6.6.1", "values": {"volume": 12.99, "a": 5.529, "b": 5.532, "c": 5.601, "β": 114.5}, "minus_measured": {"volume": -0.1, "a": -0.022, "b": -0.017, "c": -0.013, "β": -0.21}, "volume_above_measured_percent": -0.8}, {"method": "optB88-vdW", "program": "VASP 6.6.1", "values": {"volume": 13.29, "a": 5.573, "b": 5.569, "c": 5.637, "β": 114.26}, "minus_measured": {"volume": 0.2, "a": 0.022, "b": 0.02, "c": 0.023, "β": -0.45}, "volume_above_measured_percent": 1.5}, {"method": "PBE+D3", "program": "our DFT code", "values": {"volume": 12.65, "a": 5.476, "b": 5.488, "c": 5.555, "β": 114.64}, "minus_measured": {"volume": -0.44, "a": -0.075, "b": -0.061, "c": -0.059, "β": -0.07}, "volume_above_measured_percent": -3.4, "vCPU_hours": 0.14, "longest_run": "Our DFT code, PBE+D3 single point with band energies (12 atoms, 144 k-points, bands at 257 k-points): 17 s on 16 vCPUs (Intel Xeon)"}, {"method": "rev-vdW-DF2", "program": "VASP 6.6.1", "values": {"volume": 13.02, "a": 5.533, "b": 5.535, "c": 5.604, "β": 114.47}, "minus_measured": {"volume": -0.07, "a": -0.018, "b": -0.014, "c": -0.01, "β": -0.24}, "volume_above_measured_percent": -0.6}, {"method": "revPBE+D3", "program": "our DFT code", "values": {"volume": 12.39, "a": 5.44, "b": 5.458, "c": 5.522, "β": 114.92}, "minus_measured": {"volume": -0.7, "a": -0.111, "b": -0.091, "c": -0.092, "β": 0.21}, "volume_above_measured_percent": -5.4, "vCPU_hours": 0.11, "longest_run": "Our DFT code, revPBE+D3 relaxation (12 atoms, 128 k-points, 7 steps): 12 s on 4 vCPUs (AMD EPYC)"}, {"method": "rVV10", "program": "VASP 6.6.1", "values": {"volume": 13.56, "a": 5.605, "b": 5.606, "c": 5.671, "β": 114.04}, "minus_measured": {"volume": 0.47, "a": 0.054, "b": 0.057, "c": 0.057, "β": -0.67}, "volume_above_measured_percent": 3.6}, {"method": "vdW-DF-cx", "program": "VASP 6.6.1", "values": {"volume": 12.81, "a": 5.504, "b": 5.509, "c": 5.579, "β": 114.62}, "minus_measured": {"volume": -0.28, "a": -0.047, "b": -0.04, "c": -0.035, "β": -0.09}, "volume_above_measured_percent": -2.1}, {"method": "vdW-DF2", "program": "VASP 6.6.1", "values": {"volume": 14.52, "a": 5.734, "b": 5.724, "c": 5.784, "β": 113.41}, "minus_measured": {"volume": 1.43, "a": 0.183, "b": 0.175, "c": 0.17, "β": -1.3}, "volume_above_measured_percent": 10.9}, {"method": "vdW-DF3-opt2", "program": "VASP 6.6.1", "values": {"volume": 12.98, "a": 5.527, "b": 5.529, "c": 5.598, "β": 114.48}, "minus_measured": {"volume": -0.11, "a": -0.024, "b": -0.02, "c": -0.016, "β": -0.23}, "volume_above_measured_percent": -0.9}], "meta-GGAs": [{"method": "LAK", "program": "VASP 6.6.1", "values": {"volume": 13.37, "a": 5.583, "b": 5.598, "c": 5.645, "β": 114.59}, "minus_measured": {"volume": 0.28, "a": 0.032, "b": 0.049, "c": 0.031, "β": -0.12}, "volume_above_measured_percent": 2.1}, {"method": "MS2", "program": "VASP 6.6.1", "values": {"volume": 12.91, "a": 5.522, "b": 5.541, "c": 5.587, "β": 114.99}, "minus_measured": {"volume": -0.18, "a": -0.029, "b": -0.008, "c": -0.027, "β": 0.28}, "volume_above_measured_percent": -1.4}, {"method": "OFR2", "program": "VASP 6.6.1", "values": {"volume": 12.89, "a": 5.513, "b": 5.515, "c": 5.583, "β": 114.29}, "minus_measured": {"volume": -0.2, "a": -0.038, "b": -0.034, "c": -0.031, "β": -0.42}, "volume_above_measured_percent": -1.5}, {"method": "revTPSS", "program": "VASP 6.6.1", "values": {"volume": 12.67, "a": 5.485, "b": 5.497, "c": 5.562, "β": 115.01}, "minus_measured": {"volume": -0.42, "a": -0.066, "b": -0.052, "c": -0.052, "β": 0.3}, "volume_above_measured_percent": -3.2}, {"method": "r²SCAN", "program": "our DFT code", "values": {"volume": 12.93, "a": 5.519, "b": 5.523, "c": 5.586, "β": 114.34}, "minus_measured": {"volume": -0.16, "a": -0.032, "b": -0.026, "c": -0.028, "β": -0.37}, "volume_above_measured_percent": -1.2, "vCPU_hours": 0.12, "longest_run": "Our DFT code, r²SCAN single point (12 atoms, 256 k-points): 11 s on 4 vCPUs (AMD EPYC)"}, {"method": "r²SCAN", "program": "VASP 6.6.1", "values": {"volume": 12.92, "a": 5.516, "b": 5.522, "c": 5.583, "β": 114.32}, "minus_measured": {"volume": -0.17, "a": -0.035, "b": -0.027, "c": -0.031, "β": -0.39}, "volume_above_measured_percent": -1.3}, {"method": "r²SCAN", "program": "ABINIT 10.8.3", "values": {"volume": 12.99, "a": 5.528, "b": 5.532, "c": 5.594, "β": 114.36}, "minus_measured": {"volume": -0.1, "a": -0.023, "b": -0.017, "c": -0.02, "β": -0.35}, "volume_above_measured_percent": -0.8}, {"method": "r²SCAN+D3", "program": "our DFT code", "values": {"volume": 12.72, "a": 5.49, "b": 5.496, "c": 5.559, "β": 114.47}, "minus_measured": {"volume": -0.37, "a": -0.061, "b": -0.053, "c": -0.055, "β": -0.24}, "volume_above_measured_percent": -2.8, "vCPU_hours": 0.17, "longest_run": "Our DFT code, r²SCAN+D3 single point with band energies (12 atoms, 144 k-points, bands at 257 k-points): 18 s on 16 vCPUs (AMD EPYC)"}, {"method": "r²SCAN+D4", "program": "our DFT code", "values": {"volume": 12.8, "a": 5.501, "b": 5.506, "c": 5.569, "β": 114.42}, "minus_measured": {"volume": -0.29, "a": -0.05, "b": -0.043, "c": -0.045, "β": -0.29}, "volume_above_measured_percent": -2.2, "vCPU_hours": 0.16, "longest_run": "Our DFT code, r²SCAN+D4 single point (12 atoms, 256 k-points): 12 s on 4 vCPUs (AMD EPYC)"}, {"method": "r²SCAN+rVV10", "program": "our DFT code", "values": {"volume": 12.85, "a": 5.508, "b": 5.513, "c": 5.576, "β": 114.43}, "minus_measured": {"volume": -0.24, "a": -0.043, "b": -0.036, "c": -0.038, "β": -0.28}, "volume_above_measured_percent": -1.9, "vCPU_hours": 0.24, "longest_run": "Our DFT code, r²SCAN+rVV10 single point with band energies (12 atoms, 150 k-points, bands at 76 k-points): 16 s on 16 vCPUs (Intel Xeon)"}, {"method": "r²SCAN-L", "program": "VASP 6.6.1", "values": {"volume": 13.16, "a": 5.553, "b": 5.551, "c": 5.616, "β": 114.16}, "minus_measured": {"volume": 0.07, "a": 0.002, "b": 0.002, "c": 0.002, "β": -0.55}, "volume_above_measured_percent": 0.6}], "functionals with a Hubbard U": [{"method": "PBE+U", "program": "our DFT code", "values": {"volume": 13.06, "a": 5.556, "b": 5.563, "c": 5.616, "β": 115.45}, "minus_measured": {"volume": -0.03, "a": 0.005, "b": 0.014, "c": 0.002, "β": 0.74}, "volume_above_measured_percent": -0.2, "vCPU_hours": 0.24, "longest_run": "Our DFT code, PBE+U single point with band energies (12 atoms, 240 k-points, bands at 245 k-points): 31 s on 16 vCPUs (Intel Xeon)"}], "hybrid functionals": [{"method": "B3LYP", "program": "our DFT code", "values": {"volume": 13.39, "a": 5.593, "b": 5.601, "c": 5.644, "β": 114.68}, "minus_measured": {"volume": 0.3, "a": 0.042, "b": 0.052, "c": 0.03, "β": -0.03}, "volume_above_measured_percent": 2.3, "vCPU_hours": 2.4, "longest_run": "Our DFT code, B3LYP single point (12 atoms, 48 k-points, spin-polarised): 4.2 min on 16 vCPUs (Intel Xeon)"}, {"method": "HSE06", "program": "our DFT code", "values": {"volume": 12.65, "a": 5.5, "b": 5.51, "c": 5.557, "β": 115.64}, "minus_measured": {"volume": -0.44, "a": -0.051, "b": -0.039, "c": -0.057, "β": 0.93}, "volume_above_measured_percent": -3.4, "vCPU_hours": 2.3, "longest_run": "Our DFT code, HSE06 single point (12 atoms, 48 k-points, spin-polarised): 4.2 min on 16 vCPUs (Intel Xeon)"}, {"method": "HSE06+D3", "program": "our DFT code", "values": {"volume": 12.18, "a": 5.434, "b": 5.445, "c": 5.495, "β": 115.98}, "minus_measured": {"volume": -0.91, "a": -0.117, "b": -0.104, "c": -0.119, "β": 1.27}, "volume_above_measured_percent": -7.0, "vCPU_hours": 1.6, "longest_run": "Our DFT code, HSE06+D3 single point (12 atoms, 48 k-points, spin-polarised): 2.1 min on 16 vCPUs (AMD EPYC)"}, {"method": "HSEsol", "program": "our DFT code", "values": {"volume": 12.38, "a": 5.458, "b": 5.467, "c": 5.519, "β": 115.6}, "minus_measured": {"volume": -0.71, "a": -0.093, "b": -0.082, "c": -0.095, "β": 0.89}, "volume_above_measured_percent": -5.5, "vCPU_hours": 2.9, "longest_run": "Our DFT code, HSEsol single point with band energies (12 atoms, 5×5×5 k-mesh, bands at 7 k-points): 3.2 min on 16 vCPUs (AMD EPYC)"}, {"method": "PBE0", "program": "our DFT code", "values": {"volume": 12.63, "a": 5.496, "b": 5.508, "c": 5.555, "β": 115.63}, "minus_measured": {"volume": -0.46, "a": -0.055, "b": -0.041, "c": -0.059, "β": 0.92}, "volume_above_measured_percent": -3.5, "vCPU_hours": 2.0, "longest_run": "Our DFT code, PBE0 single point (12 atoms, 48 k-points, spin-polarised): 2.1 min on 16 vCPUs (AMD EPYC)"}, {"method": "r²SCAN0", "program": "our DFT code", "values": {"volume": 12.59, "a": 5.492, "b": 5.505, "c": 5.546, "β": 115.69}, "minus_measured": {"volume": -0.5, "a": -0.059, "b": -0.044, "c": -0.068, "β": 0.98}, "volume_above_measured_percent": -3.8, "vCPU_hours": 1.7, "longest_run": "Our DFT code, r²SCAN0 single point (12 atoms, 48 k-points, spin-polarised): 2.2 min on 16 vCPUs (Intel Xeon)"}, {"method": "r²SCANh", "program": "our DFT code", "values": {"volume": 12.77, "a": 5.501, "b": 5.511, "c": 5.564, "β": 114.76}, "minus_measured": {"volume": -0.32, "a": -0.05, "b": -0.038, "c": -0.05, "β": 0.05}, "volume_above_measured_percent": -2.5, "vCPU_hours": 1.5, "longest_run": "Our DFT code, r²SCANh single point (12 atoms, 48 k-points, spin-polarised): 2.4 min on 16 vCPUs (AMD EPYC)"}]}, "without_a_value": [{"methods": ["SCAN in VASP"], "why": "Our set-up doesn't run it."}]}